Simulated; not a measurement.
{"formula": "BeO", "space_group": "P6_3mc", "property": "formation and cohesive energy", "units": {"formation energy": "eV per atom", "cohesive energy": "eV per atom"}, "notes": ["A measured enthalpy of formation is usually for about 298 K, and from the elements in their standard states. It includes zero-point motion and the heat that the compound and its elements take up from 0 K, which a calculated formation energy leaves out.", "The measured volume is a single paper's, mostly at room temperature, and other papers' can differ from it by 1 or 2%.", "The starting structure is a measured one from the Crystallography Open Database, with 4 atoms in the primitive cell.", "A method without structure_from relaxed the crystal itself. Its time sums all of its runs on this crystal, with any search of magnetic orders. A method with structure_from starts from that ground state, whose runs its time leaves out, and so does one with relaxed_again_from, which then relaxes the crystal by its own method. Runs on elements and free atoms, which many crystals share, are mostly left out too. Machines differ, so like runs' times can differ severalfold. K-points are counted before symmetry."], "measured": [{"quantity": "enthalpy of formation", "value": -3.158, "conditions": "at room temperature, taken here to be of the form with space group P6_3mc", "source": "quoted by Friedrich et al., arXiv:1811.08952, 2018"}, {"quantity": "cohesive energy", "value": 6.13, "conditions": "as an enthalpy, which we made from the first enthalpy of formation above and the elements' measured enthalpies of atomisation at 298 K", "source": "for the elements, Cox et al., CODATA Key Values for Thermodynamics, 1989", "remark": "Vibrations, and the free atoms' spin–orbit coupling, usually put such a value below the cohesive energy that is calculated without them, most of all with light or with heavy elements."}], "calculated": {"the local density approximation": [{"method": "LDA", "program": "our DFT code", "notes": ["Its PAW files were made for PBE, and in tests two programs' LDA formation energies typically differed by 0.01 eV per atom, and by 0.02 in oxides."], "values": {"formation energy": -3.086}, "minus_measured": {"formation energy": 0.072}, "volume_above_measured_percent": -3.6, "vCPU_hours": 0.011, "longest_run": "Our DFT code, LDA single point (4 atoms, 486 k-points, spin-polarised): 3 s on 4 vCPUs (Intel Xeon)"}], "GGAs": [{"method": "BLYP", "program": "our DFT code", "values": {"formation energy": -2.962}, "minus_measured": {"formation energy": 0.196}, "volume_above_measured_percent": 3.1, "vCPU_hours": 0.013, "longest_run": "Our DFT code, BLYP relaxation (4 atoms, 486 k-points, 5 steps): 4 s on 4 vCPUs (Intel Xeon)"}, {"method": "PBE", "program": "VASP 6.6.1", "values": {"formation energy": -2.722}, "minus_measured": {"formation energy": 0.436}, "volume_above_measured_percent": 2.1}, {"method": "PBE", "program": "our DFT code", "values": {"formation energy": -2.735}, "minus_measured": {"formation energy": 0.423}, "volume_above_measured_percent": 1.6, "vCPU_hours": 0.024, "longest_run": "Our DFT code, PBE single point (4 atoms, 486 k-points, spin-polarised): 7 s on 4 vCPUs (Intel Xeon)"}, {"method": "PBEsol", "program": "our DFT code", "values": {"formation energy": -2.814}, "minus_measured": {"formation energy": 0.344}, "volume_above_measured_percent": -0.5, "vCPU_hours": 0.012, "longest_run": "Our DFT code, PBEsol relaxation (4 atoms, 486 k-points, 4 steps): 5 s on 4 vCPUs (Intel Xeon)"}, {"method": "PBEsol", "program": "VASP 6.6.1", "values": {"formation energy": -2.809}, "minus_measured": {"formation energy": 0.349}, "volume_above_measured_percent": -0.1}, {"method": "revPBE", "program": "our DFT code", "values": {"formation energy": -2.588}, "minus_measured": {"formation energy": 0.57}, "volume_above_measured_percent": 3.5, "vCPU_hours": 0.01, "longest_run": "Our DFT code, revPBE relaxation (4 atoms, 486 k-points, 6 steps): 3 s on 4 vCPUs (Intel Xeon)"}, {"method": "RPBE", "program": "our DFT code", "values": {"formation energy": -2.57}, "minus_measured": {"formation energy": 0.588}, "volume_above_measured_percent": 4.1, "vCPU_hours": 0.011, "longest_run": "Our DFT code, RPBE relaxation (4 atoms, 486 k-points, 6 steps): 5 s on 4 vCPUs (Intel Xeon)"}], "GGAs with dispersion forces": [{"method": "BEEF-vdW", "program": "VASP 6.6.1", "values": {"formation energy": -2.744}, "minus_measured": {"formation energy": 0.414}, "volume_above_measured_percent": 3.0}, {"method": "optB86b-vdW", "program": "VASP 6.6.1", "values": {"formation energy": -2.933}, "minus_measured": {"formation energy": 0.225}, "volume_above_measured_percent": 0.8}, {"method": "optB88-vdW", "program": "VASP 6.6.1", "values": {"formation energy": -3.051}, "minus_measured": {"formation energy": 0.107}, "volume_above_measured_percent": 1.0}, {"method": "PBE+D3", "program": "our DFT code", "values": {"formation energy": -2.765}, "minus_measured": {"formation energy": 0.393}, "volume_above_measured_percent": -0.8, "vCPU_hours": 0.0089, "longest_run": "Our DFT code, PBE+D3 relaxation (4 atoms, 486 k-points, 5 steps): 2 s on 4 vCPUs (AMD EPYC)"}, {"method": "rev-vdW-DF2", "program": "VASP 6.6.1", "values": {"formation energy": -2.931}, "minus_measured": {"formation energy": 0.227}, "volume_above_measured_percent": 0.9}, {"method": "revPBE+D3", "program": "our DFT code", "values": {"formation energy": -2.647}, "minus_measured": {"formation energy": 0.511}, "volume_above_measured_percent": -1.4, "vCPU_hours": 0.011, "longest_run": "Our DFT code, revPBE+D3 single point (4 atoms, 486 k-points, spin-polarised): 4 s on 4 vCPUs (Intel Xeon)"}, {"method": "rVV10", "program": "VASP 6.6.1", "values": {"formation energy": -2.924}, "minus_measured": {"formation energy": 0.234}, "volume_above_measured_percent": 2.6}, {"method": "vdW-DF-cx", "program": "VASP 6.6.1", "values": {"formation energy": -2.869}, "minus_measured": {"formation energy": 0.289}, "volume_above_measured_percent": 0.9}, {"method": "vdW-DF2", "program": "VASP 6.6.1", "values": {"formation energy": -3.103}, "minus_measured": {"formation energy": 0.055}, "volume_above_measured_percent": 4.4}, {"method": "vdW-DF3-opt2", "program": "VASP 6.6.1", "values": {"formation energy": -2.963}, "minus_measured": {"formation energy": 0.195}, "volume_above_measured_percent": 0.4}], "meta-GGAs": [{"method": "LAK", "program": "VASP 6.6.1", "values": {"formation energy": -2.921}, "minus_measured": {"formation energy": 0.237}, "volume_above_measured_percent": 0.6}, {"method": "MS2", "program": "VASP 6.6.1", "values": {"formation energy": -2.846}, "minus_measured": {"formation energy": 0.312}, "volume_above_measured_percent": -1.2}, {"method": "revTPSS", "program": "VASP 6.6.1", "notes": ["In our tests this functional took one or more elements, which it isn't run on, to energies that seem too low by over 0.1 eV per atom. A compound could do the same."], "values": {"formation energy": -2.766}, "minus_measured": {"formation energy": 0.392}, "volume_above_measured_percent": 0.9}, {"method": "r²SCAN", "program": "our DFT code", "values": {"formation energy": -2.978, "cohesive energy": 6.3}, "minus_measured": {"formation energy": 0.18, "cohesive energy": 0.17}, "volume_above_measured_percent": -0.8, "vCPU_hours": 0.016, "longest_run": "Our DFT code, r²SCAN single point (4 atoms, 486 k-points, spin-polarised): 5 s on 4 vCPUs (Intel Xeon 6975P-C)"}, {"method": "r²SCAN", "program": "VASP 6.6.1", "values": {"formation energy": -2.972, "cohesive energy": 6.28}, "minus_measured": {"formation energy": 0.186, "cohesive energy": 0.15}, "volume_above_measured_percent": -0.4}, {"method": "r²SCAN", "program": "ABINIT 10.8.3", "notes": ["With this program's PAW files, the formation energies of some oxides, nitrides and fluorides lay 0.04 to 0.07 eV per atom from another program's in tests."], "values": {"formation energy": -2.973}, "minus_measured": {"formation energy": 0.185}, "volume_above_measured_percent": -0.6}, {"method": "r²SCAN+D3", "program": "our DFT code", "values": {"formation energy": -2.995}, "minus_measured": {"formation energy": 0.163}, "volume_above_measured_percent": -1.9, "vCPU_hours": 0.018, "longest_run": "Our DFT code, r²SCAN+D3 relaxation (4 atoms, 486 k-points, 5 steps): 6 s on 4 vCPUs (Intel Xeon)"}, {"method": "r²SCAN+D4", "program": "our DFT code", "values": {"formation energy": -3.023}, "minus_measured": {"formation energy": 0.135}, "volume_above_measured_percent": -1.6, "vCPU_hours": 0.013, "longest_run": "Our DFT code, r²SCAN+D4 single point (4 atoms, 486 k-points, spin-polarised): 4 s on 4 vCPUs (Intel Xeon)"}, {"method": "r²SCAN+rVV10", "program": "our DFT code", "values": {"formation energy": -3.022, "cohesive energy": 6.39}, "minus_measured": {"formation energy": 0.136, "cohesive energy": 0.26}, "volume_above_measured_percent": -1.2, "vCPU_hours": 0.017, "longest_run": "Our DFT code, r²SCAN+rVV10 single point (4 atoms, 486 k-points, spin-polarised): 4 s on 4 vCPUs (Intel Xeon)"}, {"method": "SCAN", "program": "VASP 6.6.1", "values": {"formation energy": -3.027}, "minus_measured": {"formation energy": 0.131}, "volume_above_measured_percent": -1.1}], "hybrid functionals": [{"method": "B3LYP", "program": "our DFT code", "values": {"formation energy": -3.09}, "minus_measured": {"formation energy": 0.068}, "volume_above_measured_percent": 0.2, "vCPU_hours": 0.29, "longest_run": "Our DFT code, B3LYP relaxation (4 atoms, 144 k-points, 4 steps): 60 s on 16 vCPUs (Intel Xeon)"}, {"method": "HSE06", "program": "our DFT code", "values": {"formation energy": -2.867}, "minus_measured": {"formation energy": 0.291}, "volume_above_measured_percent": -1.4, "vCPU_hours": 0.2, "longest_run": "Our DFT code, HSE06 relaxation (4 atoms, 144 k-points, 4 steps): 38 s on 16 vCPUs (Intel Xeon)"}, {"method": "HSE06", "program": "VASP 6.6.1", "values": {"formation energy": -2.857}, "minus_measured": {"formation energy": 0.301}, "volume_above_measured_percent": -0.9}, {"method": "HSE06+D3", "program": "our DFT code", "values": {"formation energy": -2.888}, "minus_measured": {"formation energy": 0.27}, "volume_above_measured_percent": -3.5, "vCPU_hours": 0.072, "longest_run": "Our DFT code, HSE06+D3 relaxation (4 atoms, 144 k-points, 6 steps): 10 s on 16 vCPUs (Intel Xeon)"}, {"method": "HSEsol", "program": "our DFT code", "values": {"formation energy": -2.949}, "minus_measured": {"formation energy": 0.209}, "volume_above_measured_percent": -2.8, "vCPU_hours": 0.11, "longest_run": "Our DFT code, HSEsol relaxation (4 atoms, 144 k-points, 4 steps): 18 s on 16 vCPUs (Intel Xeon)"}, {"method": "PBE0", "program": "our DFT code", "values": {"formation energy": -2.869}, "minus_measured": {"formation energy": 0.289}, "volume_above_measured_percent": -1.3, "vCPU_hours": 0.067, "longest_run": "Our DFT code, PBE0 relaxation (4 atoms, 144 k-points, 4 steps): 9 s on 16 vCPUs (Intel Xeon)"}, {"method": "r²SCAN0", "program": "our DFT code", "values": {"formation energy": -3.035}, "minus_measured": {"formation energy": 0.123}, "volume_above_measured_percent": -2.5, "vCPU_hours": 0.058, "longest_run": "Our DFT code, r²SCAN0 relaxation (4 atoms, 144 k-points, 4 steps): 7 s on 16 vCPUs (Intel Xeon)"}, {"method": "r²SCANh", "program": "our DFT code", "values": {"formation energy": -3.002}, "minus_measured": {"formation energy": 0.156}, "volume_above_measured_percent": -1.5, "vCPU_hours": 0.071, "longest_run": "Our DFT code, r²SCANh relaxation (4 atoms, 144 k-points, 4 steps): 6 s on 16 vCPUs (Intel Xeon)"}]}, "without_a_value": [{"methods": ["AM05 in VASP"], "why": "It ran, and gave no value of this that we count. Its report says: Elemental O couldn't be calculated in AM05, so there is no formation energy."}, {"methods": ["r²SCAN-L in VASP"], "why": "Our set-up doesn't run it."}, {"methods": ["OFR2 in VASP"], "why": "Our set-up doesn't run it."}]}